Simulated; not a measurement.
{"formula": "CaTa4O11", "space_group": "P6_322", "property": "cell", "units": {"volume": "Å³ per atom", "a": "Å", "c": "Å"}, "notes": ["The measured volume is a single paper's, mostly at room temperature, and other papers' can differ from it by 1 or 2%.", "A calculated cell leaves out zero-point and thermal expansion, unless its method names them.", "The starting structure is a measured one from the Crystallography Open Database, with 32 atoms in the primitive cell.", "A method without structure_from relaxed the crystal itself. Its time sums all of its runs on this crystal, with any search of magnetic orders. A method with structure_from starts from that ground state, whose runs its time leaves out, and so does one with relaxed_again_from, which then relaxes the crystal by its own method. Runs on elements and free atoms, which many crystals share, are mostly left out too. Machines differ, so like runs' times can differ severalfold. K-points are counted before symmetry."], "measured": [{"quantity": "volume", "value": 12.84, "conditions": "at an unlisted temperature", "source": "Isobe et al., Acta Crystallographica B 31, 908, 1975; COD 2106525"}, {"quantity": "a", "value": 6.217, "conditions": "at an unlisted temperature", "source": "Isobe et al., Acta Crystallographica B 31, 908, 1975; COD 2106525"}, {"quantity": "c", "value": 12.271, "conditions": "at an unlisted temperature", "source": "Isobe et al., Acta Crystallographica B 31, 908, 1975; COD 2106525"}], "calculated": {"the local density approximation": [{"method": "LDA", "program": "our DFT code", "values": {"volume": 12.51, "a": 6.15, "c": 12.226}, "minus_measured": {"volume": -0.33, "a": -0.067, "c": -0.045}, "volume_above_measured_percent": -2.5, "vCPU_hours": 0.28, "longest_run": "Our DFT code, LDA single point (32 atoms, 108 k-points): 35 s on 4 vCPUs (AMD EPYC)"}], "GGAs": [{"method": "AM05", "program": "VASP 6.6.1", "values": {"volume": 12.83, "a": 6.208, "c": 12.301}, "minus_measured": {"volume": -0.01, "a": -0.009, "c": 0.03}, "volume_above_measured_percent": 0.0}, {"method": "BLYP", "program": "our DFT code", "values": {"volume": 13.52, "a": 6.338, "c": 12.434}, "minus_measured": {"volume": 0.68, "a": 0.121, "c": 0.163}, "volume_above_measured_percent": 5.3, "vCPU_hours": 0.27, "longest_run": "Our DFT code, BLYP single point (32 atoms, 32 k-points, spin-polarised): 37 s on 4 vCPUs (AMD EPYC)"}, {"method": "PBE", "program": "VASP 6.6.1", "values": {"volume": 13.18, "a": 6.274, "c": 12.373}, "minus_measured": {"volume": 0.34, "a": 0.057, "c": 0.102}, "volume_above_measured_percent": 2.7}, {"method": "PBE", "program": "our DFT code", "values": {"volume": 13.17, "a": 6.274, "c": 12.367}, "minus_measured": {"volume": 0.33, "a": 0.057, "c": 0.096}, "volume_above_measured_percent": 2.6, "vCPU_hours": 0.24, "longest_run": "Our DFT code, PBE single point (32 atoms, 108 k-points): 36 s on 4 vCPUs (AMD EPYC)"}, {"method": "PBEsol", "program": "our DFT code", "values": {"volume": 12.81, "a": 6.203, "c": 12.295}, "minus_measured": {"volume": -0.03, "a": -0.014, "c": 0.024}, "volume_above_measured_percent": -0.2, "vCPU_hours": 0.26, "longest_run": "Our DFT code, PBEsol single point (32 atoms, 32 k-points, spin-polarised): 32 s on 4 vCPUs (AMD EPYC)"}, {"method": "PBEsol", "program": "VASP 6.6.1", "values": {"volume": 12.82, "a": 6.205, "c": 12.302}, "minus_measured": {"volume": -0.02, "a": -0.012, "c": 0.031}, "volume_above_measured_percent": -0.1}, {"method": "revPBE", "program": "our DFT code", "values": {"volume": 13.37, "a": 6.311, "c": 12.404}, "minus_measured": {"volume": 0.53, "a": 0.094, "c": 0.133}, "volume_above_measured_percent": 4.2, "vCPU_hours": 0.29, "longest_run": "Our DFT code, revPBE single point (32 atoms, 32 k-points, spin-polarised): 39 s on 4 vCPUs (AMD EPYC)"}, {"method": "RPBE", "program": "our DFT code", "values": {"volume": 13.44, "a": 6.325, "c": 12.416}, "minus_measured": {"volume": 0.6, "a": 0.108, "c": 0.145}, "volume_above_measured_percent": 4.7, "vCPU_hours": 0.3, "longest_run": "Our DFT code, RPBE single point (32 atoms, 32 k-points, spin-polarised): 39 s on 4 vCPUs (AMD EPYC)"}], "GGAs with dispersion forces": [{"method": "BEEF-vdW", "program": "VASP 6.6.1", "values": {"volume": 13.25, "a": 6.292, "c": 12.364}, "minus_measured": {"volume": 0.41, "a": 0.075, "c": 0.093}, "volume_above_measured_percent": 3.2}, {"method": "optB86b-vdW", "program": "VASP 6.6.1", "values": {"volume": 12.96, "a": 6.23, "c": 12.335}, "minus_measured": {"volume": 0.12, "a": 0.013, "c": 0.064}, "volume_above_measured_percent": 0.9}, {"method": "optB88-vdW", "program": "VASP 6.6.1", "values": {"volume": 13.07, "a": 6.252, "c": 12.353}, "minus_measured": {"volume": 0.23, "a": 0.035, "c": 0.082}, "volume_above_measured_percent": 1.8}, {"method": "PBE+D3", "program": "our DFT code", "values": {"volume": 12.98, "a": 6.241, "c": 12.319}, "minus_measured": {"volume": 0.14, "a": 0.024, "c": 0.048}, "volume_above_measured_percent": 1.2, "vCPU_hours": 0.26, "longest_run": "Our DFT code, PBE+D3 single point (32 atoms, 108 k-points): 39 s on 4 vCPUs (AMD EPYC)"}, {"method": "rev-vdW-DF2", "program": "VASP 6.6.1", "values": {"volume": 12.99, "a": 6.237, "c": 12.34}, "minus_measured": {"volume": 0.15, "a": 0.02, "c": 0.069}, "volume_above_measured_percent": 1.2}, {"method": "revPBE+D3", "program": "our DFT code", "values": {"volume": 13.0, "a": 6.245, "c": 12.316}, "minus_measured": {"volume": 0.16, "a": 0.028, "c": 0.045}, "volume_above_measured_percent": 1.3, "vCPU_hours": 0.29, "longest_run": "Our DFT code, revPBE+D3 relaxation (32 atoms, 32 k-points, 6 steps): 35 s on 4 vCPUs (AMD EPYC)"}, {"method": "rVV10", "program": "VASP 6.6.1", "values": {"volume": 13.33, "a": 6.299, "c": 12.415}, "minus_measured": {"volume": 0.49, "a": 0.082, "c": 0.144}, "volume_above_measured_percent": 3.9}, {"method": "vdW-DF-cx", "program": "VASP 6.6.1", "values": {"volume": 12.86, "a": 6.212, "c": 12.317}, "minus_measured": {"volume": 0.02, "a": -0.005, "c": 0.046}, "volume_above_measured_percent": 0.2}, {"method": "vdW-DF2", "program": "VASP 6.6.1", "values": {"volume": 13.73, "a": 6.371, "c": 12.499}, "minus_measured": {"volume": 0.89, "a": 0.154, "c": 0.228}, "volume_above_measured_percent": 7.0}, {"method": "vdW-DF3-opt2", "program": "VASP 6.6.1", "values": {"volume": 12.95, "a": 6.229, "c": 12.332}, "minus_measured": {"volume": 0.11, "a": 0.012, "c": 0.061}, "volume_above_measured_percent": 0.9}], "meta-GGAs": [{"method": "MS2", "program": "VASP 6.6.1", "values": {"volume": 12.81, "a": 6.208, "c": 12.284}, "minus_measured": {"volume": -0.03, "a": -0.009, "c": 0.013}, "volume_above_measured_percent": -0.2}, {"method": "revTPSS", "program": "VASP 6.6.1", "values": {"volume": 12.98, "a": 6.232, "c": 12.35}, "minus_measured": {"volume": 0.14, "a": 0.015, "c": 0.079}, "volume_above_measured_percent": 1.1}, {"method": "r²SCAN", "program": "our DFT code", "values": {"volume": 12.87, "a": 6.222, "c": 12.287}, "minus_measured": {"volume": 0.03, "a": 0.005, "c": 0.016}, "volume_above_measured_percent": 0.3, "vCPU_hours": 0.32, "longest_run": "Our DFT code, r²SCAN single point (32 atoms, 108 k-points): 36 s on 4 vCPUs (AMD EPYC)"}, {"method": "r²SCAN", "program": "VASP 6.6.1", "values": {"volume": 12.87, "a": 6.22, "c": 12.291}, "minus_measured": {"volume": 0.03, "a": 0.003, "c": 0.02}, "volume_above_measured_percent": 0.3}, {"method": "r²SCAN", "program": "ABINIT 10.8.3", "values": {"volume": 12.87, "a": 6.22, "c": 12.292}, "minus_measured": {"volume": 0.03, "a": 0.003, "c": 0.021}, "volume_above_measured_percent": 0.3}, {"method": "r²SCAN+D3", "program": "our DFT code", "values": {"volume": 12.79, "a": 6.207, "c": 12.264}, "minus_measured": {"volume": -0.05, "a": -0.01, "c": -0.007}, "volume_above_measured_percent": -0.4, "vCPU_hours": 0.41, "longest_run": "Our DFT code, r²SCAN+D3 single point (32 atoms, 108 k-points): 45 s on 4 vCPUs (AMD EPYC)"}, {"method": "r²SCAN+D4", "program": "our DFT code", "values": {"volume": 12.81, "a": 6.212, "c": 12.27}, "minus_measured": {"volume": -0.03, "a": -0.005, "c": -0.001}, "volume_above_measured_percent": -0.2, "vCPU_hours": 0.3, "longest_run": "Our DFT code, r²SCAN+D4 single point (32 atoms, 108 k-points): 45 s on 4 vCPUs (AMD EPYC)"}, {"method": "r²SCAN+rVV10", "program": "our DFT code", "values": {"volume": 12.78, "a": 6.204, "c": 12.269}, "minus_measured": {"volume": -0.06, "a": -0.013, "c": -0.002}, "volume_above_measured_percent": -0.4, "vCPU_hours": 0.32, "longest_run": "Our DFT code, r²SCAN+rVV10 single point (32 atoms, 32 k-points, spin-polarised): 36 s on 4 vCPUs (AMD EPYC)"}, {"method": "SCAN", "program": "VASP 6.6.1", "values": {"volume": 12.76, "a": 6.206, "c": 12.245}, "minus_measured": {"volume": -0.08, "a": -0.011, "c": -0.026}, "volume_above_measured_percent": -0.6}], "hybrid functionals": [{"method": "B3LYP", "program": "our DFT code", "values": {"volume": 13.13, "a": 6.273, "c": 12.332}, "minus_measured": {"volume": 0.29, "a": 0.056, "c": 0.061}, "volume_above_measured_percent": 2.3, "vCPU_hours": 1.0, "longest_run": "Our DFT code, B3LYP relaxation (32 atoms, 18 k-points, 6 steps): 1.7 min on 16 vCPUs (AMD EPYC)"}, {"method": "HSE06", "program": "our DFT code", "values": {"volume": 12.82, "a": 6.213, "c": 12.27}, "minus_measured": {"volume": -0.02, "a": -0.004, "c": -0.001}, "volume_above_measured_percent": -0.1, "vCPU_hours": 1.1, "longest_run": "Our DFT code, HSE06 relaxation (32 atoms, 18 k-points, 5 steps): 63 s on 16 vCPUs (AMD EPYC)"}, {"method": "HSE06", "program": "VASP 6.6.1", "values": {"volume": 12.77, "a": 6.204, "c": 12.262}, "minus_measured": {"volume": -0.07, "a": -0.013, "c": -0.009}, "volume_above_measured_percent": -0.5}, {"method": "HSE06+D3", "program": "our DFT code", "values": {"volume": 12.59, "a": 6.174, "c": 12.21}, "minus_measured": {"volume": -0.25, "a": -0.043, "c": -0.061}, "volume_above_measured_percent": -1.9, "vCPU_hours": 0.87, "longest_run": "Our DFT code, HSE06 single point with band energies (32 atoms, 18 k-points, bands at 3 k-points): 54 s on 16 vCPUs (AMD EPYC)"}, {"method": "HSEsol", "program": "our DFT code", "values": {"volume": 12.58, "a": 6.168, "c": 12.222}, "minus_measured": {"volume": -0.26, "a": -0.049, "c": -0.049}, "volume_above_measured_percent": -2.0, "vCPU_hours": 1.8, "longest_run": "Our DFT code, HSEsol relaxation (32 atoms, 18 k-points, 7 steps): 4.3 min on 16 vCPUs (AMD EPYC)"}, {"method": "PBE0", "program": "our DFT code", "values": {"volume": 12.82, "a": 6.213, "c": 12.27}, "minus_measured": {"volume": -0.02, "a": -0.004, "c": -0.001}, "volume_above_measured_percent": -0.1, "vCPU_hours": 0.96, "longest_run": "Our DFT code, PBE0 relaxation (32 atoms, 18 k-points, 5 steps): 77 s on 16 vCPUs (AMD EPYC)"}, {"method": "r²SCAN0", "program": "our DFT code", "values": {"volume": 12.67, "a": 6.187, "c": 12.228}, "minus_measured": {"volume": -0.17, "a": -0.03, "c": -0.043}, "volume_above_measured_percent": -1.3, "vCPU_hours": 0.85, "longest_run": "Our DFT code, r²SCAN0 relaxation (32 atoms, 18 k-points, 5 steps): 58 s on 16 vCPUs (AMD EPYC)"}, {"method": "r²SCANh", "program": "our DFT code", "values": {"volume": 12.79, "a": 6.207, "c": 12.262}, "minus_measured": {"volume": -0.05, "a": -0.01, "c": -0.009}, "volume_above_measured_percent": -0.4, "vCPU_hours": 0.8, "longest_run": "Our DFT code, r²SCANh relaxation (32 atoms, 18 k-points, 5 steps): 68 s on 16 vCPUs (AMD EPYC)"}]}, "without_a_value": [{"methods": ["LAK in VASP"], "why": "It gave no result. The electrons did not reach self-consistency."}, {"methods": ["r²SCAN-L in VASP"], "why": "Our set-up doesn't run it."}, {"methods": ["OFR2 in VASP"], "why": "Our set-up doesn't run it."}]}